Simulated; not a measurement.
{"formula": "ScAu", "space_group": "Pm-3m", "property": "formation and cohesive energy", "units": {"formation energy": "eV per atom", "cohesive energy": "eV per atom"}, "notes": ["A measured enthalpy of formation is usually for about 298 K, and from the elements in their standard states. It includes zero-point motion and the heat that the compound and its elements take up from 0 K, which a calculated formation energy leaves out.", "The measured volume is a single paper's, mostly at room temperature, and other papers' can differ from it by 1 or 2%.", "The starting structure is a measured one from the Crystallography Open Database, with 2 atoms in the primitive cell.", "A method without structure_from relaxed the crystal itself. Its time sums all of its runs on this crystal, with any search of magnetic orders. A method with structure_from starts from that ground state, whose runs its time leaves out, and so does one with relaxed_again_from, which then relaxes the crystal by its own method. Runs on elements and free atoms, which many crystals share, are mostly left out too. Machines differ, so like runs' times can differ severalfold. K-points are counted before symmetry."], "notes_on_several_methods": [{"methods": ["r²SCAN", "r²SCAN, corrected for spin–orbit coupling"], "note": "Its formation energy is from hcp Sc (space group P6_3/mmc, ferromagnetic in r²SCAN, unlike the real metal; the moments lower it by about 40 meV per atom) and fcc Au (space group Fm-3m)."}], "measured": [{"quantity": "enthalpy of formation", "value": -0.789, "conditions": "give or take 0.031, taken here to be of the form with space group Pm-3m", "source": "quoted by Nepal et al., arXiv:2007.11150, 2020"}, {"quantity": "cohesive energy", "value": 4.64, "conditions": "as an enthalpy, which we made from the first enthalpy of formation above and the elements' measured enthalpies of atomisation at 298 K", "source": "for the elements, McBride et al., NASA Glenn Coefficients for Calculating Thermodynamic Properties of Individual Species, 2002; Li, A Compendium of Geochemistry, 2000, Table I-2, mostly from the NBS tables of 1982", "remark": "Vibrations, and the free atoms' spin–orbit coupling, usually put such a value below the cohesive energy that is calculated without them, most of all with light or with heavy elements."}], "calculated": {"learned potentials": [{"method": "MACE-MPA-0 (a learned potential that was trained on PBE), at its own relaxed structure and not DFT's", "program": "UPET 0.3.1; MACE 0.3.16; ASE 3.30", "values": {"formation energy": -0.804}, "minus_measured": {"formation energy": -0.015}, "vCPU_hours": 0.3, "longest_run": "The learned potentials MACE-MPA-0, PET-MAD, PET-OMat and PET-OMATPES, relaxation in each (12 atoms): 34 s on 4 vCPUs (AMD EPYC)", "time_is_shared_with": ["PET-MAD", "PET-OMATPES", "PET-OMat"]}, {"method": "PET-MAD (a learned potential that was trained on r²SCAN), at its own relaxed structure and not DFT's", "program": "UPET 0.3.1; MACE 0.3.16; ASE 3.30", "values": {"formation energy": -0.851}, "minus_measured": {"formation energy": -0.062}, "vCPU_hours": 0.3, "longest_run": "The learned potentials MACE-MPA-0, PET-MAD, PET-OMat and PET-OMATPES, relaxation in each (12 atoms): 34 s on 4 vCPUs (AMD EPYC)", "time_is_shared_with": ["PET-OMATPES", "PET-OMat", "MACE-MPA-0"]}, {"method": "PET-OMat (a learned potential that was trained on PBE), at its own relaxed structure and not DFT's", "program": "UPET 0.3.1; MACE 0.3.16; ASE 3.30", "values": {"formation energy": -0.816}, "minus_measured": {"formation energy": -0.027}, "vCPU_hours": 0.3, "longest_run": "The learned potentials MACE-MPA-0, PET-MAD, PET-OMat and PET-OMATPES, relaxation in each (12 atoms): 34 s on 4 vCPUs (AMD EPYC)", "time_is_shared_with": ["PET-MAD", "PET-OMATPES", "MACE-MPA-0"]}, {"method": "PET-OMATPES (a learned potential that was trained on r²SCAN), at its own relaxed structure and not DFT's", "program": "UPET 0.3.1; MACE 0.3.16; ASE 3.30", "values": {"formation energy": -0.862}, "minus_measured": {"formation energy": -0.073}, "vCPU_hours": 0.3, "longest_run": "The learned potentials MACE-MPA-0, PET-MAD, PET-OMat and PET-OMATPES, relaxation in each (12 atoms): 34 s on 4 vCPUs (AMD EPYC)", "time_is_shared_with": ["PET-MAD", "PET-OMat", "MACE-MPA-0"]}], "the local density approximation": [{"method": "LDA", "program": "our DFT code", "notes": ["Its PAW files were made for PBE, and in tests two programs' LDA formation energies typically differed by 0.01 eV per atom, and by 0.02 in oxides."], "values": {"formation energy": -0.857}, "minus_measured": {"formation energy": -0.068}, "volume_above_measured_percent": -4.4, "vCPU_hours": 0.033, "longest_run": "Our DFT code, LDA single point (4 atoms, 1,024 k-points, spin-polarised, light settings): 6 s on 4 vCPUs (AMD EPYC)"}], "GGAs": [{"method": "AM05", "program": "VASP 6.6.1", "values": {"formation energy": -0.796}, "minus_measured": {"formation energy": -0.007}, "volume_above_measured_percent": -1.2}, {"method": "BLYP", "program": "our DFT code", "values": {"formation energy": -0.892}, "minus_measured": {"formation energy": -0.103}, "volume_above_measured_percent": 7.8, "vCPU_hours": 0.043, "longest_run": "Our DFT code, BLYP relaxation (2 atoms, 5,324 k-points, 4 steps): 5 s on 4 vCPUs (AMD EPYC)"}, {"method": "PBE", "program": "VASP 6.6.1", "values": {"formation energy": -0.815}, "minus_measured": {"formation energy": -0.026}, "volume_above_measured_percent": 3.2}, {"method": "PBE", "program": "our DFT code", "values": {"formation energy": -0.816}, "minus_measured": {"formation energy": -0.027}, "volume_above_measured_percent": 3.2, "vCPU_hours": 0.042, "longest_run": "Our DFT code, PBE relaxation (2 atoms, 5,324 k-points, 4 steps): 5 s on 4 vCPUs (AMD EPYC)"}, {"method": "PBEsol", "program": "our DFT code", "values": {"formation energy": -0.828}, "minus_measured": {"formation energy": -0.039}, "volume_above_measured_percent": -1.2, "vCPU_hours": 0.053, "longest_run": "Our DFT code, PBEsol single point (4 atoms, 1,024 k-points, spin-polarised, light settings): 7 s on 4 vCPUs (AMD EPYC)"}, {"method": "PBEsol", "program": "VASP 6.6.1", "values": {"formation energy": -0.828}, "minus_measured": {"formation energy": -0.039}, "volume_above_measured_percent": -1.3}, {"method": "revPBE", "program": "our DFT code", "notes": ["Its formation energy is from hcp Sc (space group P6_3/mmc, ferromagnetic in revPBE, unlike the real metal) and fcc Au (space group Fm-3m)."], "values": {"formation energy": -0.802}, "minus_measured": {"formation energy": -0.013}, "volume_above_measured_percent": 5.4, "vCPU_hours": 0.042, "longest_run": "Our DFT code, revPBE relaxation (2 atoms, 5,324 k-points, 4 steps): 5 s on 4 vCPUs (AMD EPYC)"}, {"method": "RPBE", "program": "our DFT code", "notes": ["Its formation energy is from hcp Sc (space group P6_3/mmc, ferromagnetic in RPBE, unlike the real metal) and fcc Au (space group Fm-3m)."], "values": {"formation energy": -0.796}, "minus_measured": {"formation energy": -0.007}, "volume_above_measured_percent": 6.2, "vCPU_hours": 0.044, "longest_run": "Our DFT code, RPBE relaxation (2 atoms, 5,324 k-points, 4 steps): 5 s on 4 vCPUs (AMD EPYC)"}], "GGAs with dispersion forces": [{"method": "BEEF-vdW", "program": "VASP 6.6.1", "notes": ["Its formation energy is from hcp Sc (space group P6_3/mmc, ferromagnetic in BEEF-vdW, unlike the real metal) and fcc Au (space group Fm-3m)."], "values": {"formation energy": -0.755}, "minus_measured": {"formation energy": 0.034}, "volume_above_measured_percent": 4.9}, {"method": "optB86b-vdW", "program": "VASP 6.6.1", "values": {"formation energy": -0.846}, "minus_measured": {"formation energy": -0.057}, "volume_above_measured_percent": 0.3}, {"method": "optB88-vdW", "program": "VASP 6.6.1", "values": {"formation energy": -0.876}, "minus_measured": {"formation energy": -0.087}, "volume_above_measured_percent": 1.9}, {"method": "PBE+D3", "program": "our DFT code", "values": {"formation energy": -0.832}, "minus_measured": {"formation energy": -0.043}, "volume_above_measured_percent": -1.0, "vCPU_hours": 0.053, "longest_run": "Our DFT code, PBE+D3 single point (4 atoms, 1,024 k-points, spin-polarised, light settings): 7 s on 4 vCPUs (AMD EPYC)"}, {"method": "rev-vdW-DF2", "program": "VASP 6.6.1", "values": {"formation energy": -0.847}, "minus_measured": {"formation energy": -0.058}, "volume_above_measured_percent": 0.7}, {"method": "revPBE+D3", "program": "our DFT code", "values": {"formation energy": -0.831}, "minus_measured": {"formation energy": -0.042}, "volume_above_measured_percent": -2.7, "vCPU_hours": 0.04, "longest_run": "Our DFT code, revPBE+D3 single point (4 atoms, 1,024 k-points, spin-polarised, light settings): 8 s on 4 vCPUs (AMD EPYC)"}, {"method": "rVV10", "program": "VASP 6.6.1", "values": {"formation energy": -0.803}, "minus_measured": {"formation energy": -0.014}, "volume_above_measured_percent": 4.6}, {"method": "vdW-DF-cx", "program": "VASP 6.6.1", "values": {"formation energy": -0.841}, "minus_measured": {"formation energy": -0.052}, "volume_above_measured_percent": -1.0}, {"method": "vdW-DF2", "program": "VASP 6.6.1", "values": {"formation energy": -0.839}, "minus_measured": {"formation energy": -0.05}, "volume_above_measured_percent": 10.6}, {"method": "vdW-DF3-opt2", "program": "VASP 6.6.1", "values": {"formation energy": -0.849}, "minus_measured": {"formation energy": -0.06}, "volume_above_measured_percent": 0.2}, {"method": "BEEF-vdW, with its ensemble's spread", "program": "VASP 6.6.1", "relaxed_again_from": "r²SCAN", "uncertainty_of_the_calculation": {"formation energy": 0.16}, "values": {"formation energy": -0.755}, "minus_measured": {"formation energy": 0.034}}], "meta-GGAs": [{"method": "LAK", "program": "VASP 6.6.1", "notes": ["Its formation energy is from hcp Sc (space group P6_3/mmc, ferromagnetic in LAK, unlike the real metal) and fcc Au (space group Fm-3m)."], "values": {"formation energy": -0.744}, "minus_measured": {"formation energy": 0.045}, "volume_above_measured_percent": 5.1}, {"method": "MS2", "program": "VASP 6.6.1", "notes": ["Its formation energy is from hcp Sc (space group P6_3/mmc, ferromagnetic in MS2, unlike the real metal) and fcc Au (space group Fm-3m)."], "values": {"formation energy": -0.826}, "minus_measured": {"formation energy": -0.037}, "volume_above_measured_percent": 0.0}, {"method": "revTPSS", "program": "VASP 6.6.1", "notes": ["In our tests this functional took one or more elements, which it isn't run on, to energies that seem too low by over 0.1 eV per atom. A compound could do the same."], "values": {"formation energy": -0.773}, "minus_measured": {"formation energy": 0.016}, "volume_above_measured_percent": -0.3}, {"method": "r²SCAN", "program": "our DFT code", "values": {"formation energy": -0.856, "cohesive energy": 4.58}, "minus_measured": {"formation energy": -0.067, "cohesive energy": -0.06}, "volume_above_measured_percent": 1.3, "vCPU_hours": 0.084, "longest_run": "Our DFT code, r²SCAN single point (4 atoms, 1,024 k-points, spin-polarised, light settings): 22 s on 4 vCPUs (Intel Xeon)"}, {"method": "r²SCAN", "program": "VASP 6.6.1", "values": {"formation energy": -0.855, "cohesive energy": 4.56}, "minus_measured": {"formation energy": -0.066, "cohesive energy": -0.08}, "volume_above_measured_percent": 1.1}, {"method": "r²SCAN", "program": "ABINIT 10.8.3", "values": {"formation energy": -0.862}, "minus_measured": {"formation energy": -0.073}, "volume_above_measured_percent": 1.3}, {"method": "r²SCAN+D3", "program": "our DFT code", "notes": ["Its formation energy is from hcp Sc (space group P6_3/mmc, ferromagnetic in r²SCAN+D3, unlike the real metal; the moments lower it by about 40 meV per atom) and fcc Au (space group Fm-3m)."], "values": {"formation energy": -0.867}, "minus_measured": {"formation energy": -0.078}, "volume_above_measured_percent": -0.6, "vCPU_hours": 0.069, "longest_run": "Our DFT code, r²SCAN+D3 single point (4 atoms, 1,024 k-points, spin-polarised, light settings): 17 s on 4 vCPUs (AMD EPYC)"}, {"method": "r²SCAN+D4", "program": "our DFT code", "notes": ["Its formation energy is from hcp Sc (space group P6_3/mmc, ferromagnetic in r²SCAN+D4, unlike the real metal; the moments lower it by about 40 meV per atom) and fcc Au (space group Fm-3m)."], "values": {"formation energy": -0.86}, "minus_measured": {"formation energy": -0.071}, "volume_above_measured_percent": 0.2, "vCPU_hours": 0.058, "longest_run": "Our DFT code, r²SCAN+D4 single point (4 atoms, 1,024 k-points, spin-polarised, light settings): 10 s on 4 vCPUs (AMD EPYC)"}, {"method": "r²SCAN+rVV10", "program": "our DFT code", "notes": ["Its formation energy is from hcp Sc (space group P6_3/mmc, ferromagnetic in r²SCAN+rVV10, unlike the real metal; the moments lower it by about 40 meV per atom) and fcc Au (space group Fm-3m)."], "values": {"formation energy": -0.847, "cohesive energy": 4.86}, "minus_measured": {"formation energy": -0.058, "cohesive energy": 0.22}, "volume_above_measured_percent": 0.0, "vCPU_hours": 0.07, "longest_run": "Our DFT code, r²SCAN+rVV10 relaxation (2 atoms, 5,488 k-points, 4 steps): 10 s on 4 vCPUs (AMD EPYC)"}, {"method": "SCAN", "program": "VASP 6.6.1", "notes": ["Its formation energy is from hcp Sc (space group P6_3/mmc, ferromagnetic in SCAN, unlike the real metal) and fcc Au (space group Fm-3m)."], "values": {"formation energy": -1.069}, "minus_measured": {"formation energy": -0.28}, "volume_above_measured_percent": -1.4}, {"method": "r²SCAN+rVV10, corrected for spin–orbit coupling", "program": "our DFT code", "structure_from": "r²SCAN+rVV10", "spin_orbit_shift_from": {"formation energy": "r²SCAN+rVV10+SOC in our DFT code", "cohesive energy": "r²SCAN+rVV10+SOC in our DFT code"}, "notes": ["Its formation energy is from hcp Sc (space group P6_3/mmc, ferromagnetic in r²SCAN+rVV10, unlike the real metal; the moments lower it by about 40 meV per atom) and fcc Au (space group Fm-3m)."], "values": {"formation energy": -0.879}, "minus_measured": {"formation energy": -0.09}, "vCPU_hours": 0.018, "longest_run": "Our DFT code, r²SCAN+rVV10+SOC single point with density of states (2 atoms, 3,456 k-points): 16 s on 4 vCPUs (AMD EPYC)"}, {"method": "r²SCAN, corrected for spin–orbit coupling", "program": "our DFT code", "structure_from": "r²SCAN", "spin_orbit_shift_from": {"formation energy": "r²SCAN+SOC in our DFT code", "cohesive energy": "r²SCAN+SOC in our DFT code"}, "values": {"formation energy": -0.888}, "minus_measured": {"formation energy": -0.099}, "vCPU_hours": 0.029, "longest_run": "Our DFT code, r²SCAN+SOC single point with density of states (2 atoms, 3,456 k-points): 26 s on 4 vCPUs (Intel Xeon 6975P-C)"}], "hybrid functionals": [{"method": "B3LYP", "program": "our DFT code", "notes": ["Its formation energy is from hcp Sc (space group P6_3/mmc, ferromagnetic in the lowest state that our search found in B3LYP, unlike the real metal) and fcc Au (space group Fm-3m)."], "values": {"formation energy": -0.895}, "minus_measured": {"formation energy": -0.106}, "volume_above_measured_percent": 5.5, "vCPU_hours": 0.45, "longest_run": "Our DFT code, B3LYP relaxation (2 atoms, 1,024 k-points, 5 steps): 82 s on 16 vCPUs (AMD EPYC)"}, {"method": "HSE06", "program": "our DFT code", "notes": ["Its formation energy is from hcp Sc (space group P6_3/mmc, ferromagnetic in the lowest state that our search found in HSE06, unlike the real metal; the moments lower it by about 60 meV per atom) and fcc Au (space group Fm-3m)."], "values": {"formation energy": -0.825}, "minus_measured": {"formation energy": -0.036}, "volume_above_measured_percent": 2.1, "vCPU_hours": 0.52, "longest_run": "Our DFT code, HSE06 relaxation (2 atoms, 1,024 k-points, 4 steps): 97 s on 16 vCPUs (Intel Xeon)"}, {"method": "HSE06", "program": "VASP 6.6.1", "notes": ["Its formation energy is from hcp Sc (space group P6_3/mmc, ferromagnetic in the lowest state that our search found in HSE06, unlike the real metal; the moments lower it by about 60 meV per atom) and fcc Au (space group Fm-3m)."], "values": {"formation energy": -0.816}, "minus_measured": {"formation energy": -0.027}, "volume_above_measured_percent": 1.8}, {"method": "HSE06+D3", "program": "our DFT code", "notes": ["Its formation energy is from hcp Sc (space group P6_3/mmc, ferromagnetic in the lowest state that our search found in HSE06+D3, unlike the real metal; the moments lower it by about 60 meV per atom) and fcc Au (space group Fm-3m)."], "values": {"formation energy": -0.858}, "minus_measured": {"formation energy": -0.069}, "volume_above_measured_percent": -3.3, "vCPU_hours": 0.38, "longest_run": "Our DFT code, HSE06+D3 relaxation (2 atoms, 1,024 k-points, 5 steps): 70 s on 16 vCPUs (AMD EPYC)"}, {"method": "HSEsol", "program": "our DFT code", "notes": ["Its formation energy is from hcp Sc (space group P6_3/mmc, ferromagnetic in the lowest state that our search found in HSEsol, unlike the real metal) and fcc Au (space group Fm-3m)."], "values": {"formation energy": -0.846}, "minus_measured": {"formation energy": -0.057}, "volume_above_measured_percent": -0.8, "vCPU_hours": 0.94, "longest_run": "Our DFT code, HSEsol relaxation (2 atoms, 1,024 k-points, 5 steps): 3.2 min on 16 vCPUs (Intel Xeon)"}, {"method": "PBE0", "program": "our DFT code", "notes": ["Its formation energy is from hcp Sc (space group P6_3/mmc, ferromagnetic in the lowest state that our search found in PBE0, unlike the real metal) and fcc Au (space group Fm-3m)."], "values": {"formation energy": -0.808}, "minus_measured": {"formation energy": -0.019}, "volume_above_measured_percent": 2.0, "vCPU_hours": 0.89, "longest_run": "Our DFT code, PBE0 relaxation (2 atoms, 1,024 k-points, 4 steps): 3.0 min on 16 vCPUs (Intel Xeon)"}, {"method": "r²SCAN0", "program": "our DFT code", "notes": ["Its formation energy is from hcp Sc (space group P6_3/mmc, ferromagnetic in the lowest state that our search found in r²SCAN0, unlike the real metal) and fcc Au (space group Fm-3m)."], "values": {"formation energy": -0.856}, "minus_measured": {"formation energy": -0.067}, "volume_above_measured_percent": 0.9, "vCPU_hours": 1.5, "longest_run": "Our DFT code, r²SCAN0 relaxation (2 atoms, 1,024 k-points, 4 steps): 5.3 min on 16 vCPUs (AMD EPYC)"}, {"method": "r²SCANh", "program": "our DFT code", "notes": ["Its formation energy is from hcp Sc (space group P6_3/mmc, ferromagnetic in the lowest state that our search found in r²SCANh, unlike the real metal; the moments lower it by about 75 meV per atom) and fcc Au (space group Fm-3m)."], "values": {"formation energy": -0.857}, "minus_measured": {"formation energy": -0.068}, "volume_above_measured_percent": 1.1, "vCPU_hours": 0.5, "longest_run": "Our DFT code, r²SCANh relaxation (2 atoms, 1,024 k-points, 4 steps): 95 s on 16 vCPUs (Intel Xeon)"}, {"method": "HSE06, corrected for spin–orbit coupling", "program": "our DFT code", "structure_from": "HSE06", "spin_orbit_shift_from": {"formation energy": "r²SCAN+SOC in our DFT code"}, "notes": ["Its formation energy is from hcp Sc (space group P6_3/mmc, ferromagnetic in the lowest state that our search found in HSE06, unlike the real metal; the moments lower it by about 60 meV per atom) and fcc Au (space group Fm-3m)."], "values": {"formation energy": -0.857}, "minus_measured": {"formation energy": -0.068}, "vCPU_hours": 0.013, "longest_run": "Our DFT code, r²SCAN+SOC single point with density of states (2 atoms, 3,456 k-points): 12 s on 4 vCPUs (AMD EPYC)"}], "the RPA": [{"method": "RPA", "program": "VASP 6.6.1", "structure_from": "r²SCAN", "uncertainty_of_the_calculation": {"formation energy": 0.03, "cohesive energy": 0.15}, "notes": ["The RPA's orbitals, r²SCAN's and not PBEsol's, were chosen here partly because they matched measured energies and volumes slightly better, in tests that may have included this crystal."], "values": {"formation energy": -0.79, "cohesive energy": 4.4}, "minus_measured": {"formation energy": 0.0, "cohesive energy": -0.24}}]}, "without_a_value": [{"methods": ["r²SCAN-L in VASP"], "why": "Our set-up doesn't run it."}, {"methods": ["OFR2 in VASP"], "why": "Our set-up doesn't run it."}, {"methods": ["AFQMC on cohesion, on r²SCAN in our DFT code"], "why": "Our set-up doesn't run it: As it's set up here, AFQMC walks closed shells at one k-point, so it takes only an insulator without moments, and this crystal isn't one."}, {"methods": ["diffusion Monte Carlo on cohesion, on r²SCAN in our DFT code"], "why": "Our set-up doesn't run it: As it's set up here, diffusion Monte Carlo takes only an insulator without moments, and this crystal isn't one."}]}